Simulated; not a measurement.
{"formula": "HgSb4S8", "space_group": "C2/c", "property": "cell", "units": {"volume": "Å³ per atom", "a": "Å", "b": "Å", "c": "Å", "β": "degrees"}, "notes": ["The measured volume is a single paper's, mostly at room temperature, and other papers' can differ from it by 1 or 2%.", "A calculated cell leaves out zero-point and thermal expansion, unless its method names them.", "The starting structure is a measured one from the Crystallography Open Database, with 52 atoms in the primitive cell.", "The measured cell has been carried to the calculated one's setting, which needn't be its paper's.", "A method without structure_from relaxed the crystal itself. Its time sums all of its runs on this crystal, with any search of magnetic orders. A method with structure_from starts from that ground state, whose runs its time leaves out, and so does one with relaxed_again_from, which then relaxes the crystal by its own method. Runs on elements and free atoms, which many crystals share, are mostly left out too. Machines differ, so like runs' times can differ severalfold. K-points are counted before symmetry."], "caution": "Some of these results are doubtful; see the notes after them.", "measured": [{"quantity": "volume", "value": 24.05, "conditions": "at an unlisted temperature", "source": "Borisov et al., Crystallography Reports 55, 224, 2010; COD 9017849"}, {"quantity": "a", "value": 21.426, "conditions": "at an unlisted temperature", "source": "Borisov et al., Crystallography Reports 55, 224, 2010; COD 9017849"}, {"quantity": "b", "value": 3.995, "conditions": "at an unlisted temperature", "source": "Borisov et al., Crystallography Reports 55, 224, 2010; COD 9017849"}, {"quantity": "c", "value": 30.154, "conditions": "at an unlisted temperature", "source": "Borisov et al., Crystallography Reports 55, 224, 2010; COD 9017849"}, {"quantity": "β", "value": 104.26, "conditions": "at an unlisted temperature", "source": "Borisov et al., Crystallography Reports 55, 224, 2010; COD 9017849"}], "calculated": {"the local density approximation": [{"method": "LDA", "program": "our DFT code", "values": {"volume": 22.29}, "minus_measured": {"volume": -1.76}, "volume_above_measured_percent": -7.3, "vCPU_hours": 1.3, "longest_run": "Our DFT code, LDA relaxation (52 atoms, 20 k-points, 8 steps): 46 s on 16 vCPUs (Intel Xeon)"}], "GGAs": [{"method": "AM05", "program": "VASP 6.6.1", "values": {"volume": 23.98}, "minus_measured": {"volume": -0.07}, "volume_above_measured_percent": -0.3}, {"method": "BLYP", "program": "our DFT code", "caution": "Some of these results are doubtful; see the notes after them.", "values": {"volume": 35.16, "a": 25.294, "b": 4.733, "c": 31.362, "β": 103.09}, "minus_measured": {"volume": 11.11, "a": 3.868, "b": 0.738, "c": 1.208, "β": -1.17}, "volume_above_measured_percent": 46.2, "vCPU_hours": 1.8, "longest_run": "Our DFT code, BLYP single point with band energies (52 atoms, 12 k-points, bands at 41 k-points): 1.8 min on 16 vCPUs (Intel Xeon)"}, {"method": "PBE", "program": "VASP 6.6.1", "values": {"volume": 25.81, "a": 22.559, "b": 3.986, "c": 30.759, "β": 103.99}, "minus_measured": {"volume": 1.76, "a": 1.133, "b": -0.009, "c": 0.605, "β": -0.27}, "volume_above_measured_percent": 7.3}, {"method": "PBE", "program": "our DFT code", "values": {"volume": 25.78, "a": 22.539, "b": 3.986, "c": 30.761, "β": 104.01}, "minus_measured": {"volume": 1.73, "a": 1.113, "b": -0.009, "c": 0.607, "β": -0.25}, "volume_above_measured_percent": 7.2, "vCPU_hours": 2.4, "longest_run": "Our DFT code, PBE relaxation (52 atoms, 12 k-points, 17 steps): 82 s on 16 vCPUs (Intel Xeon)"}, {"method": "PBEsol", "program": "our DFT code", "values": {"volume": 23.14}, "minus_measured": {"volume": -0.91}, "volume_above_measured_percent": -3.8, "vCPU_hours": 1.3, "longest_run": "Our DFT code, PBEsol relaxation (52 atoms, 12 k-points, 7 steps): 40 s on 16 vCPUs (Intel Xeon)"}, {"method": "PBEsol", "program": "VASP 6.6.1", "values": {"volume": 23.16}, "minus_measured": {"volume": -0.89}, "volume_above_measured_percent": -3.7}, {"method": "revPBE", "program": "our DFT code", "caution": "Some of these results are doubtful; see the notes after them.", "values": {"volume": 37.18, "a": 30.12, "b": 4.271, "c": 30.907, "β": 103.46}, "minus_measured": {"volume": 13.13, "a": 8.694, "b": 0.276, "c": 0.753, "β": -0.8}, "volume_above_measured_percent": 54.6, "vCPU_hours": 2.1, "longest_run": "Our DFT code, revPBE relaxation (52 atoms, 12 k-points, 19 steps): 3.0 min on 16 vCPUs (Intel Xeon)"}, {"method": "RPBE", "program": "our DFT code", "caution": "Some of these results are doubtful; see the notes after them.", "values": {"volume": 41.11, "a": 28.562, "b": 4.957, "c": 30.946, "β": 102.64}, "minus_measured": {"volume": 17.06, "a": 7.136, "b": 0.962, "c": 0.792, "β": -1.62}, "volume_above_measured_percent": 70.9, "vCPU_hours": 1.7, "longest_run": "Our DFT code, RPBE relaxation (52 atoms, 12 k-points, 19 steps): 81 s on 16 vCPUs (AMD EPYC)"}], "GGAs with dispersion forces": [{"method": "BEEF-vdW", "program": "VASP 6.6.1", "values": {"volume": 27.56, "a": 22.524, "b": 4.231, "c": 31.005, "β": 104.05}, "minus_measured": {"volume": 3.51, "a": 1.098, "b": 0.236, "c": 0.851, "β": -0.21}, "volume_above_measured_percent": 14.6}, {"method": "optB86b-vdW", "program": "VASP 6.6.1", "values": {"volume": 23.87}, "minus_measured": {"volume": -0.18}, "volume_above_measured_percent": -0.7}, {"method": "optB88-vdW", "program": "VASP 6.6.1", "values": {"volume": 24.61}, "minus_measured": {"volume": 0.56}, "volume_above_measured_percent": 2.3}, {"method": "PBE+D3", "program": "our DFT code", "values": {"volume": 23.19}, "minus_measured": {"volume": -0.86}, "volume_above_measured_percent": -3.6, "vCPU_hours": 1.4, "longest_run": "Our DFT code, PBE+D3 relaxation (52 atoms, 12 k-points, 13 steps): 47 s on 16 vCPUs (Intel Xeon)"}, {"method": "rev-vdW-DF2", "program": "VASP 6.6.1", "values": {"volume": 23.99}, "minus_measured": {"volume": -0.06}, "volume_above_measured_percent": -0.2}, {"method": "revPBE+D3", "program": "our DFT code", "values": {"volume": 22.41}, "minus_measured": {"volume": -1.64}, "volume_above_measured_percent": -6.8, "vCPU_hours": 2.1, "longest_run": "Our DFT code, revPBE+D3 relaxation (52 atoms, 20 k-points, 7 steps): 2.4 min on 16 vCPUs (Intel Xeon)"}, {"method": "rVV10", "program": "VASP 6.6.1", "values": {"volume": 25.04, "a": 21.777, "b": 4.006, "c": 30.891, "β": 104.96}, "minus_measured": {"volume": 0.99, "a": 0.351, "b": 0.011, "c": 0.737, "β": 0.7}, "volume_above_measured_percent": 4.1}, {"method": "vdW-DF-cx", "program": "VASP 6.6.1", "values": {"volume": 23.29}, "minus_measured": {"volume": -0.76}, "volume_above_measured_percent": -3.2}, {"method": "vdW-DF2", "program": "VASP 6.6.1", "values": {"volume": 28.88, "a": 22.661, "b": 4.329, "c": 31.669, "β": 104.81}, "minus_measured": {"volume": 4.83, "a": 1.235, "b": 0.334, "c": 1.515, "β": 0.55}, "volume_above_measured_percent": 20.1}, {"method": "vdW-DF3-opt2", "program": "VASP 6.6.1", "values": {"volume": 23.76}, "minus_measured": {"volume": -0.29}, "volume_above_measured_percent": -1.2}], "meta-GGAs": [{"method": "LAK", "program": "VASP 6.6.1", "values": {"volume": 28.54, "a": 22.369, "b": 4.44, "c": 30.788, "β": 103.91}, "minus_measured": {"volume": 4.49, "a": 0.943, "b": 0.445, "c": 0.634, "β": -0.35}, "volume_above_measured_percent": 18.7}, {"method": "MS2", "program": "VASP 6.6.1", "values": {"volume": 24.45, "a": 21.895, "b": 3.938, "c": 30.376, "β": 103.8}, "minus_measured": {"volume": 0.4, "a": 0.469, "b": -0.057, "c": 0.222, "β": -0.46}, "volume_above_measured_percent": 1.7}, {"method": "OFR2", "program": "VASP 6.6.1", "values": {"volume": 23.95, "a": 21.752, "b": 3.902, "c": 30.251, "β": 104.06}, "minus_measured": {"volume": -0.1, "a": 0.326, "b": -0.093, "c": 0.097, "β": -0.2}, "volume_above_measured_percent": -0.4, "notes_on_the_results": {"notes": ["Its relaxed structure has space group C2/m, to within 0.1 Å."]}}, {"method": "r²SCAN", "program": "our DFT code", "values": {"volume": 25.41, "a": 22.089, "b": 4.039, "c": 30.504, "β": 103.86}, "minus_measured": {"volume": 1.36, "a": 0.663, "b": 0.044, "c": 0.35, "β": -0.4}, "volume_above_measured_percent": 5.6, "vCPU_hours": 2.3, "longest_run": "Our DFT code, r²SCAN single point with band energies (52 atoms, 12 k-points, bands at 62 k-points): 1.7 min on 16 vCPUs (Intel Xeon)"}, {"method": "r²SCAN", "program": "VASP 6.6.1", "values": {"volume": 25.41, "a": 22.127, "b": 4.03, "c": 30.53, "β": 103.9}, "minus_measured": {"volume": 1.36, "a": 0.701, "b": 0.035, "c": 0.376, "β": -0.36}, "volume_above_measured_percent": 5.7}, {"method": "r²SCAN+D3", "program": "our DFT code", "values": {"volume": 24.06, "a": 21.688, "b": 3.928, "c": 30.292, "β": 104.12}, "minus_measured": {"volume": 0.01, "a": 0.262, "b": -0.067, "c": 0.138, "β": -0.14}, "volume_above_measured_percent": 0.0, "vCPU_hours": 1.9, "longest_run": "Our DFT code, r²SCAN+D3 single point with band energies (52 atoms, 12 k-points, bands at 39 k-points): 67 s on 16 vCPUs (AMD EPYC)"}, {"method": "r²SCAN+D4", "program": "our DFT code", "values": {"volume": 24.34, "a": 21.776, "b": 3.948, "c": 30.35, "β": 104.08}, "minus_measured": {"volume": 0.29, "a": 0.35, "b": -0.047, "c": 0.196, "β": -0.18}, "volume_above_measured_percent": 1.2, "vCPU_hours": 1.6, "longest_run": "Our DFT code, r²SCAN+D4 single point with band energies (52 atoms, 12 k-points, bands at 45 k-points): 64 s on 16 vCPUs (Intel Xeon)"}, {"method": "r²SCAN+rVV10", "program": "our DFT code", "values": {"volume": 24.09, "a": 21.714, "b": 3.926, "c": 30.305, "β": 104.1}, "minus_measured": {"volume": 0.04, "a": 0.288, "b": -0.069, "c": 0.151, "β": -0.16}, "volume_above_measured_percent": 0.2, "vCPU_hours": 2.0, "longest_run": "Our DFT code, r²SCAN+rVV10 single point with band energies (52 atoms, 12 k-points, bands at 59 k-points): 77 s on 16 vCPUs (AMD EPYC)"}, {"method": "r²SCAN-L", "program": "VASP 6.6.1", "values": {"volume": 25.86, "a": 21.994, "b": 4.119, "c": 30.562, "β": 103.8}, "minus_measured": {"volume": 1.81, "a": 0.568, "b": 0.124, "c": 0.408, "β": -0.46}, "volume_above_measured_percent": 7.5}, {"method": "SCAN", "program": "VASP 6.6.1", "values": {"volume": 24.74, "a": 22.063, "b": 3.944, "c": 30.534, "β": 104.43}, "minus_measured": {"volume": 0.69, "a": 0.637, "b": -0.051, "c": 0.38, "β": 0.17}, "volume_above_measured_percent": 2.9}], "hybrid functionals": [{"method": "B3LYP", "program": "our DFT code", "caution": "Some of these results are doubtful; see the notes after them.", "values": {"volume": 33.26, "a": 24.387, "b": 4.719, "c": 30.803, "β": 102.65}, "minus_measured": {"volume": 9.21, "a": 2.961, "b": 0.724, "c": 0.649, "β": -1.61}, "volume_above_measured_percent": 38.3, "vCPU_hours": 8.0, "longest_run": "Our DFT code, B3LYP relaxation (52 atoms, 12 k-points, 9 steps): 7.1 min on 32 vCPUs (AMD EPYC)"}, {"method": "HSE06", "program": "our DFT code", "values": {"volume": 26.33, "a": 22.283, "b": 4.158, "c": 30.382, "β": 103.35}, "minus_measured": {"volume": 2.28, "a": 0.857, "b": 0.163, "c": 0.228, "β": -0.91}, "volume_above_measured_percent": 9.5, "vCPU_hours": 7.8, "longest_run": "Our DFT code, HSE06 single point with band energies (52 atoms, 12 k-points, bands at 3 k-points): 5.0 min on 32 vCPUs (AMD EPYC)"}, {"method": "HSE06", "program": "VASP 6.6.1", "values": {"volume": 26.05, "a": 22.173, "b": 4.13, "c": 30.434, "β": 103.51}, "minus_measured": {"volume": 2.0, "a": 0.747, "b": 0.135, "c": 0.28, "β": -0.75}, "volume_above_measured_percent": 8.3}, {"method": "HSE06+D3", "program": "our DFT code", "values": {"volume": 22.69, "a": 20.939, "b": 3.889, "c": 29.9, "β": 104.28}, "minus_measured": {"volume": -1.36, "a": -0.487, "b": -0.106, "c": -0.254, "β": 0.02}, "volume_above_measured_percent": -5.7, "vCPU_hours": 7.2, "longest_run": "Our DFT code, HSE06+D3 relaxation (52 atoms, 12 k-points, 13 steps): 5.4 min on 32 vCPUs (AMD EPYC)"}, {"method": "HSEsol", "program": "our DFT code", "values": {"volume": 23.83, "a": 21.409, "b": 3.973, "c": 30.02, "β": 103.95}, "minus_measured": {"volume": -0.22, "a": -0.017, "b": -0.022, "c": -0.134, "β": -0.31}, "volume_above_measured_percent": -0.9, "vCPU_hours": 351, "longest_run": "Our DFT code, HSEsol single point with band energies, unfinished (52 atoms, 12 k-points, bands at 3 k-points): 10 h on 32 vCPUs (Intel Xeon)"}, {"method": "PBE0", "program": "our DFT code", "values": {"volume": 26.44, "a": 22.231, "b": 4.189, "c": 30.355, "β": 103.35}, "minus_measured": {"volume": 2.39, "a": 0.805, "b": 0.194, "c": 0.201, "β": -0.91}, "volume_above_measured_percent": 9.9, "vCPU_hours": 8.2, "longest_run": "Our DFT code, PBE0 relaxation (52 atoms, 12 k-points, 9 steps): 7.2 min on 32 vCPUs (AMD EPYC)"}, {"method": "r²SCAN0", "program": "our DFT code", "values": {"volume": 26.33, "a": 21.992, "b": 4.232, "c": 30.24, "β": 103.37}, "minus_measured": {"volume": 2.28, "a": 0.566, "b": 0.237, "c": 0.086, "β": -0.89}, "volume_above_measured_percent": 9.5, "vCPU_hours": 7.9, "longest_run": "Our DFT code, r²SCAN0 relaxation (52 atoms, 12 k-points, 9 steps): 8.7 min on 32 vCPUs (AMD EPYC)"}, {"method": "r²SCANh", "program": "our DFT code", "values": {"volume": 25.87, "a": 22.011, "b": 4.138, "c": 30.395, "β": 103.65}, "minus_measured": {"volume": 1.82, "a": 0.585, "b": 0.143, "c": 0.241, "β": -0.61}, "volume_above_measured_percent": 7.5, "vCPU_hours": 6.0, "longest_run": "Our DFT code, r²SCANh relaxation (52 atoms, 12 k-points, 9 steps): 5.2 min on 32 vCPUs (AMD EPYC)"}]}, "without_a_value": [{"methods": ["r²SCAN in ABINIT"], "why": "It gave no result. Our own script stopped ABINIT's run of band energies, because its log had been silent for 30 minutes. But ABINIT logs only the first k-point of such a run, so it was probably still working. That is listed as an error, though the stop was ours."}], "notes_on_the_results": {"notes_on_several_methods": [{"methods": ["LDA", "AM05", "PBEsol", "optB86b-vdW", "optB88-vdW", "PBE+D3", "rev-vdW-DF2", "revPBE+D3", "vdW-DF-cx", "vdW-DF3-opt2", "revTPSS"], "note": "Its relaxed structure has space group C2/m."}, {"methods": ["BLYP", "revPBE", "RPBE", "B3LYP"], "note": "Its relaxation moved far from the starting structure, so its bonding may differ from the real crystal's."}, {"methods": ["BLYP", "revPBE", "RPBE", "B3LYP"], "note": "Its layers, chains or molecules are all but unbound in this functional, so its volume probably depends on where the relaxation stopped."}]}}